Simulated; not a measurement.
{"formula": "K2Se", "space_group": "Fm-3m", "property": "formation and cohesive energy", "units": {"formation energy": "eV per atom", "cohesive energy": "eV per atom"}, "notes": ["A measured enthalpy of formation is usually for about 298 K, and from the elements in their standard states. It includes zero-point motion and the heat that the compound and its elements take up from 0 K, which a calculated formation energy leaves out.", "The measured volume is a single paper's, mostly at room temperature, and other papers' can differ from it by 1 or 2%.", "The starting structure is a measured one from the Crystallography Open Database, with 3 atoms in the primitive cell.", "A method without structure_from relaxed the crystal itself. Its time sums all of its runs on this crystal, with any search of magnetic orders. A method with structure_from starts from that ground state, whose runs its time leaves out, and so does one with relaxed_again_from, which then relaxes the crystal by its own method. Runs on elements and free atoms, which many crystals share, are mostly left out too. Machines differ, so like runs' times can differ severalfold. K-points are counted before symmetry."], "measured": [{"quantity": "enthalpy of formation", "value": -1.36, "conditions": "at 298 K, taken here to be of the form with space group Fm-3m", "source": "quoted by Stevanović et al., Physical Review B, 2012"}, {"quantity": "cohesive energy", "value": 2.8, "conditions": "as an enthalpy, which we made from the first enthalpy of formation above and the elements' measured enthalpies of atomisation at 298 K", "source": "for the elements, Cox et al., CODATA Key Values for Thermodynamics, 1989; Grønvold et al., The Actinide Chalcogenides, 1984, as quoted by Chandrasekharaiah and Margrave, J. Phys. Chem. Ref. Data 23, 499, 1994", "remark": "Vibrations, and the free atoms' spin–orbit coupling, usually put such a value below the cohesive energy that is calculated without them, most of all with light or with heavy elements."}], "calculated": {"the local density approximation": [{"method": "LDA", "program": "our DFT code", "notes": ["Its PAW files were made for PBE, and in tests two programs' LDA formation energies typically differed by 0.01 eV per atom, and by 0.02 in oxides."], "values": {"formation energy": -1.14}, "minus_measured": {"formation energy": 0.22}, "volume_above_measured_percent": -8.4, "vCPU_hours": 0.014, "longest_run": "Our DFT code, LDA relaxation (3 atoms, 5×5×5 k-mesh, 5 steps): 4 s on 4 vCPUs (Intel Xeon)"}], "GGAs": [{"method": "AM05", "program": "VASP 6.6.1", "values": {"formation energy": -1.071}, "minus_measured": {"formation energy": 0.289}, "volume_above_measured_percent": 0.4}, {"method": "BLYP", "program": "our DFT code", "values": {"formation energy": -1.228}, "minus_measured": {"formation energy": 0.132}, "volume_above_measured_percent": 7.3, "vCPU_hours": 0.018, "longest_run": "Our DFT code, BLYP relaxation (3 atoms, 5×5×5 k-mesh, 7 steps): 6 s on 4 vCPUs (Intel Xeon)"}, {"method": "PBE", "program": "VASP 6.6.1", "values": {"formation energy": -1.111}, "minus_measured": {"formation energy": 0.249}, "volume_above_measured_percent": 2.7}, {"method": "PBE", "program": "our DFT code", "values": {"formation energy": -1.11}, "minus_measured": {"formation energy": 0.25}, "volume_above_measured_percent": 2.8, "vCPU_hours": 0.014, "longest_run": "Our DFT code, PBE relaxation (3 atoms, 5×5×5 k-mesh, 5 steps): 4 s on 4 vCPUs (Intel Xeon)"}, {"method": "PBEsol", "program": "our DFT code", "values": {"formation energy": -1.09}, "minus_measured": {"formation energy": 0.27}, "volume_above_measured_percent": -2.5, "vCPU_hours": 0.011, "longest_run": "Our DFT code, PBEsol single point (3 atoms, 5×5×5 k-mesh, spin-polarised): 3 s on 4 vCPUs (Intel Xeon)"}, {"method": "PBEsol", "program": "VASP 6.6.1", "values": {"formation energy": -1.092}, "minus_measured": {"formation energy": 0.268}, "volume_above_measured_percent": -2.6}, {"method": "revPBE", "program": "our DFT code", "values": {"formation energy": -1.077}, "minus_measured": {"formation energy": 0.283}, "volume_above_measured_percent": 8.4, "vCPU_hours": 0.018, "longest_run": "Our DFT code, revPBE relaxation (3 atoms, 5×5×5 k-mesh, 6 steps): 6 s on 4 vCPUs (Intel Xeon)"}, {"method": "RPBE", "program": "our DFT code", "values": {"formation energy": -1.07}, "minus_measured": {"formation energy": 0.29}, "volume_above_measured_percent": 9.7, "vCPU_hours": 0.019, "longest_run": "Our DFT code, RPBE relaxation (3 atoms, 5×5×5 k-mesh, 6 steps): 6 s on 4 vCPUs (Intel Xeon)"}], "GGAs with dispersion forces": [{"method": "BEEF-vdW", "program": "VASP 6.6.1", "values": {"formation energy": -1.147}, "minus_measured": {"formation energy": 0.213}, "volume_above_measured_percent": 5.7}, {"method": "optB86b-vdW", "program": "VASP 6.6.1", "values": {"formation energy": -1.154}, "minus_measured": {"formation energy": 0.206}, "volume_above_measured_percent": -1.7}, {"method": "optB88-vdW", "program": "VASP 6.6.1", "values": {"formation energy": -1.213}, "minus_measured": {"formation energy": 0.147}, "volume_above_measured_percent": -1.4}, {"method": "PBE+D3", "program": "our DFT code", "values": {"formation energy": -1.135}, "minus_measured": {"formation energy": 0.225}, "volume_above_measured_percent": -2.7, "vCPU_hours": 0.017, "longest_run": "Our DFT code, PBE+D3 relaxation (3 atoms, 5×5×5 k-mesh, 5 steps): 4 s on 4 vCPUs (Intel Xeon)"}, {"method": "rev-vdW-DF2", "program": "VASP 6.6.1", "values": {"formation energy": -1.14}, "minus_measured": {"formation energy": 0.22}, "volume_above_measured_percent": -1.0}, {"method": "revPBE+D3", "program": "our DFT code", "values": {"formation energy": -1.129}, "minus_measured": {"formation energy": 0.231}, "volume_above_measured_percent": -1.8, "vCPU_hours": 0.014, "longest_run": "Our DFT code, revPBE+D3 single point (3 atoms, 5×5×5 k-mesh, spin-polarised): 3 s on 4 vCPUs (Intel Xeon)"}, {"method": "rVV10", "program": "VASP 6.6.1", "values": {"formation energy": -1.157}, "minus_measured": {"formation energy": 0.203}, "volume_above_measured_percent": -0.3}, {"method": "vdW-DF-cx", "program": "VASP 6.6.1", "values": {"formation energy": -1.121}, "minus_measured": {"formation energy": 0.239}, "volume_above_measured_percent": -0.8}, {"method": "vdW-DF2", "program": "VASP 6.6.1", "values": {"formation energy": -1.264}, "minus_measured": {"formation energy": 0.096}, "volume_above_measured_percent": 4.7}, {"method": "vdW-DF3-opt2", "program": "VASP 6.6.1", "values": {"formation energy": -1.138}, "minus_measured": {"formation energy": 0.222}, "volume_above_measured_percent": -2.2}], "meta-GGAs": [{"method": "LAK", "program": "VASP 6.6.1", "values": {"formation energy": -1.295}, "minus_measured": {"formation energy": 0.065}, "volume_above_measured_percent": -0.6}, {"method": "MS2", "program": "VASP 6.6.1", "values": {"formation energy": -1.175}, "minus_measured": {"formation energy": 0.185}, "volume_above_measured_percent": -0.6}, {"method": "revTPSS", "program": "VASP 6.6.1", "notes": ["In our tests this functional took one or more elements, which it isn't run on, to energies that seem too low by over 0.1 eV per atom. A compound could do the same."], "values": {"formation energy": -1.161}, "minus_measured": {"formation energy": 0.199}, "volume_above_measured_percent": 2.1}, {"method": "r²SCAN", "program": "our DFT code", "values": {"formation energy": -1.299, "cohesive energy": 2.71}, "minus_measured": {"formation energy": 0.061, "cohesive energy": -0.09}, "volume_above_measured_percent": 0.2, "vCPU_hours": 0.02, "longest_run": "Our DFT code, r²SCAN single point (3 atoms, 5×5×5 k-mesh, spin-polarised): 5 s on 4 vCPUs (Intel Xeon)"}, {"method": "r²SCAN", "program": "VASP 6.6.1", "values": {"formation energy": -1.302, "cohesive energy": 2.71}, "minus_measured": {"formation energy": 0.058, "cohesive energy": -0.09}, "volume_above_measured_percent": 0.0}, {"method": "r²SCAN", "program": "ABINIT 10.8.3", "values": {"formation energy": -1.296}, "minus_measured": {"formation energy": 0.064}, "volume_above_measured_percent": 0.5}, {"method": "r²SCAN+D3", "program": "our DFT code", "values": {"formation energy": -1.321}, "minus_measured": {"formation energy": 0.039}, "volume_above_measured_percent": -2.4, "vCPU_hours": 0.024, "longest_run": "Our DFT code, r²SCAN+D3 relaxation (3 atoms, 5×5×5 k-mesh, 5 steps): 7 s on 4 vCPUs (Intel Xeon)"}, {"method": "r²SCAN+D4", "program": "our DFT code", "values": {"formation energy": -1.281}, "minus_measured": {"formation energy": 0.079}, "volume_above_measured_percent": -0.7, "vCPU_hours": 0.021, "longest_run": "Our DFT code, r²SCAN+D4 relaxation (3 atoms, 5×5×5 k-mesh, 4 steps): 6 s on 4 vCPUs (Intel Xeon)"}, {"method": "r²SCAN+rVV10", "program": "our DFT code", "values": {"formation energy": -1.292, "cohesive energy": 2.81}, "minus_measured": {"formation energy": 0.068, "cohesive energy": 0.01}, "volume_above_measured_percent": -1.9, "vCPU_hours": 0.039, "longest_run": "Our DFT code, r²SCAN+rVV10 relaxation (3 atoms, 5×5×5 k-mesh, 4 steps): 11 s on 4 vCPUs (Intel Xeon)"}, {"method": "r²SCAN-L", "program": "VASP 6.6.1", "notes": ["In our tests this functional took one or more elements, which it isn't run on, to energies that seem too low by over 0.1 eV per atom. A compound could do the same."], "values": {"formation energy": -1.241}, "minus_measured": {"formation energy": 0.119}, "volume_above_measured_percent": -1.7}, {"method": "SCAN", "program": "VASP 6.6.1", "values": {"formation energy": -1.284}, "minus_measured": {"formation energy": 0.076}, "volume_above_measured_percent": -1.2}], "hybrid functionals": [{"method": "B3LYP", "program": "our DFT code", "values": {"formation energy": -1.326}, "minus_measured": {"formation energy": 0.034}, "volume_above_measured_percent": 4.2, "vCPU_hours": 0.14, "longest_run": "Our DFT code, B3LYP relaxation (3 atoms, 4×4×4 k-mesh, 4 steps): 21 s on 16 vCPUs (Intel Xeon)"}, {"method": "HSE06", "program": "our DFT code", "values": {"formation energy": -1.202}, "minus_measured": {"formation energy": 0.158}, "volume_above_measured_percent": 1.1, "vCPU_hours": 0.17, "longest_run": "Our DFT code, HSE06 relaxation (3 atoms, 4×4×4 k-mesh, 4 steps): 21 s on 16 vCPUs (Intel Xeon)"}, {"method": "HSE06", "program": "VASP 6.6.1", "values": {"formation energy": -1.205}, "minus_measured": {"formation energy": 0.155}, "volume_above_measured_percent": 0.8}, {"method": "HSE06+D3", "program": "our DFT code", "values": {"formation energy": -1.275}, "minus_measured": {"formation energy": 0.085}, "volume_above_measured_percent": -6.5, "vCPU_hours": 0.21, "longest_run": "Our DFT code, HSE06+D3 relaxation (3 atoms, 4×4×4 k-mesh, 5 steps): 30 s on 16 vCPUs (Intel Xeon)"}, {"method": "HSEsol", "program": "our DFT code", "values": {"formation energy": -1.207}, "minus_measured": {"formation energy": 0.153}, "volume_above_measured_percent": -2.7, "vCPU_hours": 0.14, "longest_run": "Our DFT code, HSEsol relaxation (3 atoms, 4×4×4 k-mesh, 4 steps): 18 s on 16 vCPUs (Intel Xeon)"}, {"method": "PBE0", "program": "our DFT code", "values": {"formation energy": -1.218}, "minus_measured": {"formation energy": 0.142}, "volume_above_measured_percent": 1.0, "vCPU_hours": 0.12, "longest_run": "Our DFT code, PBE0 relaxation (3 atoms, 4×4×4 k-mesh, 4 steps): 16 s on 16 vCPUs (Intel Xeon)"}, {"method": "r²SCAN0", "program": "our DFT code", "values": {"formation energy": -1.341}, "minus_measured": {"formation energy": 0.019}, "volume_above_measured_percent": -0.4, "vCPU_hours": 0.15, "longest_run": "Our DFT code, r²SCAN0 relaxation (3 atoms, 4×4×4 k-mesh, 4 steps): 20 s on 16 vCPUs (Intel Xeon)"}, {"method": "r²SCANh", "program": "our DFT code", "values": {"formation energy": -1.317}, "minus_measured": {"formation energy": 0.043}, "volume_above_measured_percent": 0.1, "vCPU_hours": 0.21, "longest_run": "Our DFT code, r²SCANh single point with band energies (3 atoms, 5×5×5 k-mesh, bands at 2 k-points): 26 s on 16 vCPUs (Intel Xeon)"}]}, "without_a_value": [{"methods": ["OFR2 in VASP"], "why": "Our set-up doesn't run it."}]}